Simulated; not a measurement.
{"formula": "TiSi2", "space_group": "Fddd", "property": "cell", "units": {"volume": "Å³ per atom", "a": "Å", "b": "Å", "c": "Å"}, "notes": ["The measured volume is a single paper's, mostly at room temperature, and other papers' can differ from it by 1 or 2%.", "A calculated cell leaves out zero-point and thermal expansion, unless its method names them.", "The starting structure is a measured one from the Crystallography Open Database, with 6 atoms in the primitive cell.", "A method without structure_from relaxed the crystal itself. Its time sums all of its runs on this crystal, with any search of magnetic orders. A method with structure_from starts from that ground state, whose runs its time leaves out, and so does one with relaxed_again_from, which then relaxes the crystal by its own method. Runs on elements and free atoms, which many crystals share, are mostly left out too. Machines differ, so like runs' times can differ severalfold. K-points are counted before symmetry."], "measured": [{"quantity": "volume", "value": 14.14, "conditions": "at an unlisted temperature", "source": "Materials Research Society Symposia Proceedings 646 N4.3.1, 2001; COD 1532210"}, {"quantity": "a", "value": 4.8, "conditions": "at an unlisted temperature", "source": "Materials Research Society Symposia Proceedings 646 N4.3.1, 2001; COD 1532210"}, {"quantity": "b", "value": 8.268, "conditions": "at an unlisted temperature", "source": "Materials Research Society Symposia Proceedings 646 N4.3.1, 2001; COD 1532210"}, {"quantity": "c", "value": 8.552, "conditions": "at an unlisted temperature", "source": "Materials Research Society Symposia Proceedings 646 N4.3.1, 2001; COD 1532210"}], "calculated": {"learned potentials": [{"method": "MACE-MPA-0 (a learned potential that was trained on PBE), at its own relaxed structure and not DFT's", "program": "UPET 0.3.1; MACE 0.3.16; ASE 3.30", "calculation": "a look by learned potentials", "values": {"volume": 13.99}, "minus_measured": {"volume": -0.15}, "vCPU_hours": 0.19, "longest_run": "The learned potentials MACE-MPA-0, PET-MAD, PET-OMat and PET-OMATPES, relaxation in each (2 atoms): 41 s on 4 vCPUs (AMD EPYC)", "time_is_shared_with": ["PET-MAD", "PET-OMATPES", "PET-OMat"]}, {"method": "PET-MAD (a learned potential that was trained on r²SCAN), at its own relaxed structure and not DFT's", "program": "UPET 0.3.1; MACE 0.3.16; ASE 3.30", "calculation": "a look by learned potentials", "values": {"volume": 13.85}, "minus_measured": {"volume": -0.29}, "vCPU_hours": 0.19, "longest_run": "The learned potentials MACE-MPA-0, PET-MAD, PET-OMat and PET-OMATPES, relaxation in each (2 atoms): 41 s on 4 vCPUs (AMD EPYC)", "time_is_shared_with": ["PET-OMATPES", "PET-OMat", "MACE-MPA-0"]}, {"method": "PET-OMat (a learned potential that was trained on PBE), at its own relaxed structure and not DFT's", "program": "UPET 0.3.1; MACE 0.3.16; ASE 3.30", "calculation": "a look by learned potentials", "values": {"volume": 14.14}, "minus_measured": {"volume": 0.0}, "vCPU_hours": 0.19, "longest_run": "The learned potentials MACE-MPA-0, PET-MAD, PET-OMat and PET-OMATPES, relaxation in each (2 atoms): 41 s on 4 vCPUs (AMD EPYC)", "time_is_shared_with": ["PET-MAD", "PET-OMATPES", "MACE-MPA-0"]}, {"method": "PET-OMATPES (a learned potential that was trained on r²SCAN), at its own relaxed structure and not DFT's", "program": "UPET 0.3.1; MACE 0.3.16; ASE 3.30", "calculation": "a look by learned potentials", "values": {"volume": 13.99}, "minus_measured": {"volume": -0.15}, "vCPU_hours": 0.19, "longest_run": "The learned potentials MACE-MPA-0, PET-MAD, PET-OMat and PET-OMATPES, relaxation in each (2 atoms): 41 s on 4 vCPUs (AMD EPYC)", "time_is_shared_with": ["PET-MAD", "PET-OMat", "MACE-MPA-0"]}], "the local density approximation": [{"method": "LDA", "program": "our DFT code", "values": {"volume": 13.5, "a": 4.725, "b": 8.124, "c": 8.439}, "minus_measured": {"volume": -0.64, "a": -0.075, "b": -0.144, "c": -0.113}, "volume_above_measured_percent": -4.6, "vCPU_hours": 0.089, "longest_run": "Our DFT code, LDA relaxation (6 atoms, 8×8×8 k-mesh, 7 steps): 26 s on 4 vCPUs (Intel Xeon)"}], "GGAs": [{"method": "AM05", "program": "VASP 6.6.1", "values": {"volume": 13.68, "a": 4.745, "b": 8.138, "c": 8.505}, "minus_measured": {"volume": -0.46, "a": -0.055, "b": -0.13, "c": -0.047}, "volume_above_measured_percent": -3.2}, {"method": "BLYP", "program": "our DFT code", "values": {"volume": 14.98, "a": 4.905, "b": 8.49, "c": 8.631}, "minus_measured": {"volume": 0.84, "a": 0.105, "b": 0.222, "c": 0.079}, "volume_above_measured_percent": 5.9, "vCPU_hours": 0.22, "longest_run": "Our DFT code, BLYP relaxation (6 atoms, 8×8×8 k-mesh, 8 steps): 31 s on 4 vCPUs (Intel Xeon)"}, {"method": "PBE", "program": "VASP 6.6.1", "values": {"volume": 14.17, "a": 4.807, "b": 8.26, "c": 8.567}, "minus_measured": {"volume": 0.03, "a": 0.007, "b": -0.008, "c": 0.015}, "volume_above_measured_percent": 0.2}, {"method": "PBE", "program": "our DFT code", "values": {"volume": 14.18, "a": 4.805, "b": 8.271, "c": 8.562}, "minus_measured": {"volume": 0.04, "a": 0.005, "b": 0.003, "c": 0.01}, "volume_above_measured_percent": 0.2, "vCPU_hours": 0.11, "longest_run": "Our DFT code, PBE relaxation (6 atoms, 8×8×8 k-mesh, 7 steps): 24 s on 4 vCPUs (Intel Xeon)"}, {"method": "PBEsol", "program": "our DFT code", "values": {"volume": 13.79, "a": 4.759, "b": 8.179, "c": 8.502}, "minus_measured": {"volume": -0.35, "a": -0.041, "b": -0.089, "c": -0.05}, "volume_above_measured_percent": -2.5, "vCPU_hours": 0.11, "longest_run": "Our DFT code, PBEsol relaxation (6 atoms, 8×8×8 k-mesh, 6 steps): 24 s on 4 vCPUs (Intel Xeon)"}, {"method": "PBEsol", "program": "VASP 6.6.1", "values": {"volume": 13.79, "a": 4.759, "b": 8.17, "c": 8.514}, "minus_measured": {"volume": -0.35, "a": -0.041, "b": -0.098, "c": -0.038}, "volume_above_measured_percent": -2.5}, {"method": "revPBE", "program": "our DFT code", "values": {"volume": 14.37, "a": 4.829, "b": 8.31, "c": 8.593}, "minus_measured": {"volume": 0.23, "a": 0.029, "b": 0.042, "c": 0.041}, "volume_above_measured_percent": 1.6, "vCPU_hours": 0.089, "longest_run": "Our DFT code, revPBE relaxation (6 atoms, 8×8×8 k-mesh, 7 steps): 28 s on 4 vCPUs (Intel Xeon)"}, {"method": "RPBE", "program": "our DFT code", "values": {"volume": 14.44, "a": 4.837, "b": 8.325, "c": 8.606}, "minus_measured": {"volume": 0.3, "a": 0.037, "b": 0.057, "c": 0.054}, "volume_above_measured_percent": 2.1, "vCPU_hours": 0.09, "longest_run": "Our DFT code, RPBE relaxation (6 atoms, 8×8×8 k-mesh, 7 steps): 28 s on 4 vCPUs (Intel Xeon)"}], "GGAs with dispersion forces": [{"method": "BEEF-vdW", "program": "VASP 6.6.1", "values": {"volume": 14.04, "a": 4.791, "b": 8.223, "c": 8.551}, "minus_measured": {"volume": -0.1, "a": -0.009, "b": -0.045, "c": -0.001}, "volume_above_measured_percent": -0.7}, {"method": "optB86b-vdW", "program": "VASP 6.6.1", "values": {"volume": 14.09, "a": 4.799, "b": 8.247, "c": 8.545}, "minus_measured": {"volume": -0.05, "a": -0.001, "b": -0.021, "c": -0.007}, "volume_above_measured_percent": -0.4}, {"method": "optB88-vdW", "program": "VASP 6.6.1", "values": {"volume": 14.36, "a": 4.83, "b": 8.339, "c": 8.558}, "minus_measured": {"volume": 0.22, "a": 0.03, "b": 0.071, "c": 0.006}, "volume_above_measured_percent": 1.6}, {"method": "PBE+D3", "program": "our DFT code", "values": {"volume": 13.56, "a": 4.732, "b": 8.126, "c": 8.467}, "minus_measured": {"volume": -0.58, "a": -0.068, "b": -0.142, "c": -0.085}, "volume_above_measured_percent": -4.1, "vCPU_hours": 0.099, "longest_run": "Our DFT code, PBE+D3 relaxation (6 atoms, 8×8×8 k-mesh, 7 steps): 27 s on 4 vCPUs (Intel Xeon)"}, {"method": "rev-vdW-DF2", "program": "VASP 6.6.1", "values": {"volume": 14.1, "a": 4.801, "b": 8.251, "c": 8.545}, "minus_measured": {"volume": -0.04, "a": 0.001, "b": -0.017, "c": -0.007}, "volume_above_measured_percent": -0.3}, {"method": "revPBE+D3", "program": "our DFT code", "values": {"volume": 13.2, "a": 4.687, "b": 8.037, "c": 8.409}, "minus_measured": {"volume": -0.94, "a": -0.113, "b": -0.231, "c": -0.143}, "volume_above_measured_percent": -6.7, "vCPU_hours": 0.09, "longest_run": "Our DFT code, revPBE+D3 relaxation (6 atoms, 8×8×8 k-mesh, 7 steps): 26 s on 4 vCPUs (Intel Xeon)"}, {"method": "rVV10", "program": "VASP 6.6.1", "values": {"volume": 14.28, "a": 4.818, "b": 8.296, "c": 8.578}, "minus_measured": {"volume": 0.14, "a": 0.018, "b": 0.028, "c": 0.026}, "volume_above_measured_percent": 1.0}, {"method": "vdW-DF-cx", "program": "VASP 6.6.1", "values": {"volume": 13.96, "a": 4.782, "b": 8.212, "c": 8.53}, "minus_measured": {"volume": -0.18, "a": -0.018, "b": -0.056, "c": -0.022}, "volume_above_measured_percent": -1.3}, {"method": "vdW-DF2", "program": "VASP 6.6.1", "values": {"volume": 15.09, "a": 4.913, "b": 8.512, "c": 8.662}, "minus_measured": {"volume": 0.95, "a": 0.113, "b": 0.244, "c": 0.11}, "volume_above_measured_percent": 6.7}, {"method": "vdW-DF3-opt2", "program": "VASP 6.6.1", "values": {"volume": 14.06, "a": 4.796, "b": 8.24, "c": 8.537}, "minus_measured": {"volume": -0.08, "a": -0.004, "b": -0.028, "c": -0.015}, "volume_above_measured_percent": -0.6}], "meta-GGAs": [{"method": "LAK", "program": "VASP 6.6.1", "values": {"volume": 14.08, "a": 4.795, "b": 8.244, "c": 8.551}, "minus_measured": {"volume": -0.06, "a": -0.005, "b": -0.024, "c": -0.001}, "volume_above_measured_percent": -0.4}, {"method": "MS2", "program": "VASP 6.6.1", "values": {"volume": 13.93, "a": 4.78, "b": 8.218, "c": 8.508}, "minus_measured": {"volume": -0.21, "a": -0.02, "b": -0.05, "c": -0.044}, "volume_above_measured_percent": -1.5}, {"method": "OFR2", "program": "VASP 6.6.1", "values": {"volume": 13.89, "a": 4.766, "b": 8.206, "c": 8.524}, "minus_measured": {"volume": -0.25, "a": -0.034, "b": -0.062, "c": -0.028}, "volume_above_measured_percent": -1.8}, {"method": "revTPSS", "program": "VASP 6.6.1", "values": {"volume": 13.77, "a": 4.755, "b": 8.151, "c": 8.524}, "minus_measured": {"volume": -0.37, "a": -0.045, "b": -0.117, "c": -0.028}, "volume_above_measured_percent": -2.7}, {"method": "r²SCAN", "program": "our DFT code", "values": {"volume": 13.96, "a": 4.777, "b": 8.228, "c": 8.523}, "minus_measured": {"volume": -0.18, "a": -0.023, "b": -0.04, "c": -0.029}, "volume_above_measured_percent": -1.3, "vCPU_hours": 0.11, "longest_run": "Our DFT code, r²SCAN single point (6 atoms, 360 k-points, spin-polarised, light settings): 23 s on 4 vCPUs (Intel Xeon)"}, {"method": "r²SCAN", "program": "VASP 6.6.1", "values": {"volume": 13.96, "a": 4.78, "b": 8.226, "c": 8.523}, "minus_measured": {"volume": -0.18, "a": -0.02, "b": -0.042, "c": -0.029}, "volume_above_measured_percent": -1.3}, {"method": "r²SCAN", "program": "ABINIT 10.8.3", "values": {"volume": 14.0, "a": 4.785, "b": 8.232, "c": 8.529}, "minus_measured": {"volume": -0.14, "a": -0.015, "b": -0.036, "c": -0.023}, "volume_above_measured_percent": -1.0}, {"method": "r²SCAN+D3", "program": "our DFT code", "values": {"volume": 13.68, "a": 4.744, "b": 8.162, "c": 8.479}, "minus_measured": {"volume": -0.46, "a": -0.056, "b": -0.106, "c": -0.073}, "volume_above_measured_percent": -3.3, "vCPU_hours": 0.13, "longest_run": "Our DFT code, r²SCAN+D3 relaxation (6 atoms, 8×8×8 k-mesh, 7 steps): 34 s on 4 vCPUs (Intel Xeon)"}, {"method": "r²SCAN+D4", "program": "our DFT code", "values": {"volume": 13.82, "a": 4.76, "b": 8.195, "c": 8.501}, "minus_measured": {"volume": -0.32, "a": -0.04, "b": -0.073, "c": -0.051}, "volume_above_measured_percent": -2.3, "vCPU_hours": 0.15, "longest_run": "Our DFT code, r²SCAN+D4 relaxation (6 atoms, 8×8×8 k-mesh, 6 steps): 27 s on 4 vCPUs (Intel Xeon)"}, {"method": "r²SCAN+rVV10", "program": "our DFT code", "values": {"volume": 13.89, "a": 4.769, "b": 8.21, "c": 8.513}, "minus_measured": {"volume": -0.25, "a": -0.031, "b": -0.058, "c": -0.039}, "volume_above_measured_percent": -1.8, "vCPU_hours": 0.19, "longest_run": "Our DFT code, r²SCAN+rVV10 single point (6 atoms, 360 k-points, spin-polarised, light settings): 30 s on 4 vCPUs (Intel Xeon)"}, {"method": "r²SCAN-L", "program": "VASP 6.6.1", "values": {"volume": 14.0, "a": 4.784, "b": 8.24, "c": 8.526}, "minus_measured": {"volume": -0.14, "a": -0.016, "b": -0.028, "c": -0.026}, "volume_above_measured_percent": -1.0}, {"method": "SCAN", "program": "VASP 6.6.1", "values": {"volume": 13.95, "a": 4.787, "b": 8.232, "c": 8.498}, "minus_measured": {"volume": -0.19, "a": -0.013, "b": -0.036, "c": -0.054}, "volume_above_measured_percent": -1.3}], "hybrid functionals": [{"method": "B3LYP", "program": "our DFT code", "values": {"volume": 14.42, "a": 4.849, "b": 8.381, "c": 8.519}, "minus_measured": {"volume": 0.28, "a": 0.049, "b": 0.113, "c": -0.033}, "volume_above_measured_percent": 2.0, "vCPU_hours": 1.6, "longest_run": "Our DFT code, B3LYP relaxation (6 atoms, 135 k-points, 8 steps): 2.0 min on 16 vCPUs (AMD EPYC)"}, {"method": "HSE06", "program": "our DFT code", "values": {"volume": 13.87, "a": 4.777, "b": 8.227, "c": 8.471}, "minus_measured": {"volume": -0.27, "a": -0.023, "b": -0.041, "c": -0.081}, "volume_above_measured_percent": -1.9, "vCPU_hours": 0.77, "longest_run": "Our DFT code, HSE06 single point (6 atoms, 135 k-points, spin-polarised): 50 s on 16 vCPUs (Intel Xeon)"}, {"method": "HSE06", "program": "VASP 6.6.1", "values": {"volume": 13.87, "a": 4.811, "b": 8.216, "c": 8.42}, "minus_measured": {"volume": -0.27, "a": 0.011, "b": -0.052, "c": -0.132}, "volume_above_measured_percent": -1.9}, {"method": "HSE06+D3", "program": "our DFT code", "values": {"volume": 13.17, "a": 4.691, "b": 8.057, "c": 8.363}, "minus_measured": {"volume": -0.97, "a": -0.109, "b": -0.211, "c": -0.189}, "volume_above_measured_percent": -6.9, "vCPU_hours": 0.68, "longest_run": "Our DFT code, HSE06+D3 relaxation (6 atoms, 135 k-points, 6 steps): 53 s on 16 vCPUs (AMD EPYC)"}, {"method": "HSEsol", "program": "our DFT code", "values": {"volume": 13.61, "a": 4.746, "b": 8.166, "c": 8.429}, "minus_measured": {"volume": -0.53, "a": -0.054, "b": -0.102, "c": -0.123}, "volume_above_measured_percent": -3.7, "vCPU_hours": 1.1, "longest_run": "Our DFT code, HSEsol relaxation (6 atoms, 135 k-points, 7 steps): 1.7 min on 16 vCPUs (AMD EPYC)"}, {"method": "PBE0", "program": "our DFT code", "values": {"volume": 13.81, "a": 4.769, "b": 8.212, "c": 8.464}, "minus_measured": {"volume": -0.33, "a": -0.031, "b": -0.056, "c": -0.088}, "volume_above_measured_percent": -2.3, "vCPU_hours": 1.1, "longest_run": "Our DFT code, PBE0 relaxation (6 atoms, 135 k-points, 5 steps): 74 s on 16 vCPUs (Intel Xeon)"}, {"method": "r²SCAN0", "program": "our DFT code", "values": {"volume": 13.71, "a": 4.756, "b": 8.19, "c": 8.445}, "minus_measured": {"volume": -0.43, "a": -0.044, "b": -0.078, "c": -0.107}, "volume_above_measured_percent": -3.1, "vCPU_hours": 1.2, "longest_run": "Our DFT code, r²SCAN0 single point (6 atoms, 135 k-points, spin-polarised): 88 s on 16 vCPUs (Intel Xeon)"}, {"method": "r²SCANh", "program": "our DFT code", "values": {"volume": 13.85, "a": 4.773, "b": 8.214, "c": 8.48}, "minus_measured": {"volume": -0.29, "a": -0.027, "b": -0.054, "c": -0.072}, "volume_above_measured_percent": -2.1, "vCPU_hours": 0.89, "longest_run": "Our DFT code, r²SCANh relaxation (6 atoms, 135 k-points, 5 steps): 77 s on 16 vCPUs (AMD EPYC)"}]}}